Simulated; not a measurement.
{"formula": "Mn7SiO12", "space_group": "I4_1/acd", "property": "cell", "units": {"volume": "Å³ per atom", "a": "Å", "c": "Å"}, "notes": ["The measured volume is a single paper's, mostly at room temperature, and other papers' can differ from it by 1 or 2%.", "A calculated cell leaves out zero-point and thermal expansion, unless its method names them.", "The starting structure is a measured one from the Crystallography Open Database, with 80 atoms in the primitive cell.", "The ground states with a U are in r²SCAN+U (U = 1.7 eV on Mn) and PBE+U (U = 3.9 eV on Mn).", "Each ground state has the lowest of a few collinear magnetic orders, which needn't be the real crystal's.", "A method without structure_from relaxed the crystal itself. Its time sums all of its runs on this crystal, with any search of magnetic orders. A method with structure_from starts from that ground state, whose runs its time leaves out, and so does one with relaxed_again_from, which then relaxes the crystal by its own method. Runs on elements and free atoms, which many crystals share, are mostly left out too. Machines differ, so like runs' times can differ severalfold. K-points are counted before symmetry."], "caution": "Some of these results are doubtful; see the notes after them.", "measured": [{"quantity": "volume", "value": 10.38, "conditions": "at an unlisted temperature", "source": "Miletich et al., Physics and Chemistry of Minerals, 1998; COD 9006542"}, {"quantity": "a", "value": 9.427, "conditions": "at an unlisted temperature", "source": "Miletich et al., Physics and Chemistry of Minerals, 1998; COD 9006542"}, {"quantity": "c", "value": 18.695, "conditions": "at an unlisted temperature", "source": "Miletich et al., Physics and Chemistry of Minerals, 1998; COD 9006542"}], "calculated": {"the local density approximation": [{"method": "LDA", "program": "our DFT code", "notes": ["The ground state's runs didn't search the filling of the open d or f shell, so a state of lower energy, perhaps with a gap, may have been missed."], "values": {"volume": 9.74, "a": 9.246, "c": 18.225}, "minus_measured": {"volume": -0.64, "a": -0.181, "c": -0.47}, "volume_above_measured_percent": -6.2, "magnetic_order": "ferrimagnetic, undecided", "vCPU_hours": 29, "longest_run": "Our DFT code, LDA relaxation (160 atoms, 32 k-points, spin-polarised, 9 steps): 14 min on 16 vCPUs (AMD EPYC)"}], "GGAs": [{"method": "AM05", "program": "VASP 6.6.1", "values": {"volume": 10.27}, "minus_measured": {"volume": -0.11}, "volume_above_measured_percent": -1.1, "magnetic_order": "antiferromagnetic", "notes_on_the_results": {"notes": ["Its relaxed structure has space group Fdd2."]}}, {"method": "BLYP", "program": "our DFT code", "notes": ["The ground state's runs didn't search the filling of the open d or f shell, so a state of lower energy, perhaps with a gap, may have been missed."], "values": {"volume": 10.93, "a": 9.621, "c": 18.899}, "minus_measured": {"volume": 0.55, "a": 0.194, "c": 0.204}, "volume_above_measured_percent": 5.3, "magnetic_order": "ferrimagnetic, undecided", "vCPU_hours": 20, "longest_run": "Our DFT code, BLYP relaxation (80 atoms, 3×3×3 k-mesh, spin-polarised, 7 steps): 4.5 min on 16 vCPUs (Intel Xeon)"}, {"method": "PBE", "program": "our DFT code", "values": {"volume": 10.62, "a": 9.53, "c": 18.71}, "minus_measured": {"volume": 0.24, "a": 0.103, "c": 0.015}, "volume_above_measured_percent": 2.3, "magnetic_order": "antiferromagnetic", "vCPU_hours": 20, "longest_run": "Our DFT code, PBE relaxation (80 atoms, 3×3×3 k-mesh, spin-polarised, 9 steps): 4.4 min on 16 vCPUs (AMD EPYC)"}, {"method": "PBEsol", "program": "our DFT code", "values": {"volume": 10.21}, "minus_measured": {"volume": -0.17}, "volume_above_measured_percent": -1.7, "magnetic_order": "antiferromagnetic", "vCPU_hours": 25, "longest_run": "Our DFT code, PBEsol relaxation (80 atoms, 75 k-points, spin-polarised, 8 steps): 4.4 min on 16 vCPUs (Intel Xeon)", "notes_on_the_results": {"notes": ["Its relaxed structure has space group Fdd2."]}}, {"method": "revPBE", "program": "our DFT code", "values": {"volume": 10.87, "a": 9.609, "c": 18.842}, "minus_measured": {"volume": 0.49, "a": 0.182, "c": 0.147}, "volume_above_measured_percent": 4.7, "magnetic_order": "antiferromagnetic", "vCPU_hours": 23, "longest_run": "Our DFT code, revPBE single point with band energies (80 atoms, 4×4×4 k-mesh, bands at 44 k-points, spin-polarised): 7.0 min on 16 vCPUs (Intel Xeon)"}, {"method": "RPBE", "program": "our DFT code", "values": {"volume": 10.96}, "minus_measured": {"volume": 0.58}, "volume_above_measured_percent": 5.6, "magnetic_order": "antiferromagnetic", "vCPU_hours": 29, "longest_run": "Our DFT code, RPBE single point with band energies (80 atoms, 4×4×4 k-mesh, bands at 44 k-points, spin-polarised): 11 min on 16 vCPUs (Intel Xeon)", "notes_on_the_results": {"notes": ["Its relaxed structure has space group Fdd2."]}}], "GGAs with dispersion forces": [{"method": "optB86b-vdW", "program": "VASP 6.6.1", "values": {"volume": 10.41, "a": 9.456, "c": 18.624}, "minus_measured": {"volume": 0.03, "a": 0.029, "c": -0.071}, "volume_above_measured_percent": 0.2, "magnetic_order": "ferrimagnetic, undecided"}, {"method": "optB88-vdW", "program": "VASP 6.6.1", "values": {"volume": 10.5, "a": 9.488, "c": 18.667}, "minus_measured": {"volume": 0.12, "a": 0.061, "c": -0.028}, "volume_above_measured_percent": 1.1, "magnetic_order": "antiferromagnetic"}, {"method": "PBE+D3", "program": "our DFT code", "caution": "Some of these results are doubtful; see the notes after them.", "values": {"volume": 10.49, "a": 9.484, "c": 18.656}, "minus_measured": {"volume": 0.11, "a": 0.057, "c": -0.039}, "volume_above_measured_percent": 1.0, "magnetic_order": "antiferromagnetic", "vCPU_hours": 31, "longest_run": "Our DFT code, PBE+D3 relaxation (160 atoms, 18 k-points, spin-polarised, 10 steps): 15 min on 16 vCPUs (Intel Xeon)"}, {"method": "rev-vdW-DF2", "program": "VASP 6.6.1", "values": {"volume": 10.43, "a": 9.465, "c": 18.621}, "minus_measured": {"volume": 0.05, "a": 0.038, "c": -0.074}, "volume_above_measured_percent": 0.4, "magnetic_order": "antiferromagnetic"}, {"method": "revPBE+D3", "program": "our DFT code", "caution": "Some of these results are doubtful; see the notes after them.", "values": {"volume": 10.69, "a": 9.558, "c": 18.731}, "minus_measured": {"volume": 0.31, "a": 0.131, "c": 0.036}, "volume_above_measured_percent": 3.0, "magnetic_order": "antiferromagnetic", "vCPU_hours": 22, "longest_run": "Our DFT code, revPBE+D3 single point with band energies (80 atoms, 4×4×4 k-mesh, bands at 11 k-points, spin-polarised): 7.2 min on 16 vCPUs (Intel Xeon)"}, {"method": "rVV10", "program": "VASP 6.6.1", "values": {"volume": 10.69, "a": 9.541, "c": 18.787}, "minus_measured": {"volume": 0.31, "a": 0.114, "c": 0.092}, "volume_above_measured_percent": 2.9, "magnetic_order": "ferrimagnetic, undecided"}, {"method": "vdW-DF-cx", "program": "VASP 6.6.1", "values": {"volume": 10.32, "a": 9.428, "c": 18.575}, "minus_measured": {"volume": -0.06, "a": 0.001, "c": -0.12}, "volume_above_measured_percent": -0.6, "magnetic_order": "ferrimagnetic, undecided"}, {"method": "vdW-DF2", "program": "VASP 6.6.1", "values": {"volume": 11.12, "a": 9.677, "c": 19.002}, "minus_measured": {"volume": 0.74, "a": 0.25, "c": 0.307}, "volume_above_measured_percent": 7.1, "magnetic_order": "antiferromagnetic"}, {"method": "vdW-DF3-opt2", "program": "VASP 6.6.1", "values": {"volume": 10.37, "a": 9.448, "c": 18.592}, "minus_measured": {"volume": -0.01, "a": 0.021, "c": -0.103}, "volume_above_measured_percent": -0.1, "magnetic_order": "antiferromagnetic"}], "meta-GGAs": [{"method": "LAK", "program": "VASP 6.6.1", "values": {"volume": 10.68, "a": 9.522, "c": 18.853}, "minus_measured": {"volume": 0.3, "a": 0.095, "c": 0.158}, "volume_above_measured_percent": 2.9, "magnetic_order": "ferromagnetic, undecided"}, {"method": "MS2", "program": "VASP 6.6.1", "values": {"volume": 10.33, "a": 9.424, "c": 18.604}, "minus_measured": {"volume": -0.05, "a": -0.003, "c": -0.091}, "volume_above_measured_percent": -0.6, "magnetic_order": "ferrimagnetic, undecided"}, {"method": "revTPSS", "program": "VASP 6.6.1", "values": {"volume": 10.44, "a": 9.464, "c": 18.651}, "minus_measured": {"volume": 0.06, "a": 0.037, "c": -0.044}, "volume_above_measured_percent": 0.5, "magnetic_order": "antiferromagnetic"}, {"method": "r²SCAN", "program": "our DFT code", "values": {"volume": 10.42, "a": 9.448, "c": 18.682}, "minus_measured": {"volume": 0.04, "a": 0.021, "c": -0.013}, "volume_above_measured_percent": 0.4, "magnetic_order": "ferromagnetic", "vCPU_hours": 13, "longest_run": "Our DFT code, r²SCAN single point (160 atoms, 32 k-points, spin-polarised): 8.6 min on 16 vCPUs (Intel Xeon)"}, {"method": "r²SCAN", "program": "VASP 6.6.1", "values": {"volume": 10.43, "a": 9.451, "c": 18.689}, "minus_measured": {"volume": 0.05, "a": 0.024, "c": -0.006}, "volume_above_measured_percent": 0.5, "magnetic_order": "ferromagnetic, undecided"}, {"method": "r²SCAN+D3", "program": "our DFT code", "caution": "Some of these results are doubtful; see the notes after them.", "values": {"volume": 10.47, "a": 9.466, "c": 18.697}, "minus_measured": {"volume": 0.09, "a": 0.039, "c": 0.002}, "volume_above_measured_percent": 0.8, "magnetic_order": "ferromagnetic", "vCPU_hours": 17, "longest_run": "Our DFT code, r²SCAN+D3 relaxation (160 atoms, 18 k-points, spin-polarised, 8 steps): 14 min on 16 vCPUs (Intel Xeon)"}, {"method": "r²SCAN+D4", "program": "our DFT code", "values": {"volume": 10.36, "a": 9.427, "c": 18.648}, "minus_measured": {"volume": -0.02, "a": 0.0, "c": -0.047}, "volume_above_measured_percent": -0.2, "magnetic_order": "ferromagnetic", "vCPU_hours": 19, "longest_run": "Our DFT code, r²SCAN+D4 single point (160 atoms, 64 k-points, spin-polarised): 13 min on 16 vCPUs (AMD EPYC)"}, {"method": "r²SCAN+rVV10", "program": "our DFT code", "values": {"volume": 10.34, "a": 9.42, "c": 18.643}, "minus_measured": {"volume": -0.04, "a": -0.007, "c": -0.052}, "volume_above_measured_percent": -0.4, "magnetic_order": "ferromagnetic", "vCPU_hours": 20, "longest_run": "Our DFT code, r²SCAN+rVV10 relaxation (160 atoms, 16 k-points, spin-polarised, 6 steps): 11 min on 16 vCPUs (Intel Xeon)"}, {"method": "SCAN", "program": "VASP 6.6.1", "values": {"volume": 10.36, "a": 9.424, "c": 18.658}, "minus_measured": {"volume": -0.02, "a": -0.003, "c": -0.037}, "volume_above_measured_percent": -0.3, "magnetic_order": "ferromagnetic, undecided"}], "functionals with a Hubbard U": [{"method": "PBE+U", "program": "our DFT code", "values": {"volume": 10.97, "a": 9.604, "c": 19.027}, "minus_measured": {"volume": 0.59, "a": 0.177, "c": 0.332}, "volume_above_measured_percent": 5.6, "magnetic_order": "ferromagnetic", "vCPU_hours": 7.9, "longest_run": "Our DFT code, PBE+U search for the lowest filling of the orbitals (80 atoms, 9 k-points, spin-polarised, light settings): 3.5 min on 4 vCPUs (Intel Xeon)"}, {"method": "r²SCAN+U", "program": "our DFT code", "values": {"volume": 10.51, "a": 9.469, "c": 18.76}, "minus_measured": {"volume": 0.13, "a": 0.042, "c": 0.065}, "volume_above_measured_percent": 1.2, "magnetic_order": "ferromagnetic", "vCPU_hours": 9.7, "longest_run": "Our DFT code, r²SCAN+U single point with band energies (80 atoms, 75 k-points, bands at 41 k-points, spin-polarised): 2.6 min on 16 vCPUs (Intel Xeon)"}, {"method": "r²SCAN+U, at 300 K with vibrations", "program": "Our DFT code; the learned potential PET-OMat", "structure_from": "r²SCAN+U", "calculation": "quasi-harmonic phonons", "magnetic_order_of_its_ground_state": "ferromagnetic", "notes": ["Learned potentials only chose its wavevectors and screened its stability."], "values": {"volume": 10.64}, "details": {"volume": "and 10.51 without them"}, "minus_measured": {"volume": 0.26}, "vCPU_hours": 229, "longest_run": "Our DFT code, r²SCAN+U single point (160 atoms, 36 k-points, spin-polarised): 29 min on 32 vCPUs (Intel Xeon)"}], "hybrid functionals": [{"method": "B3LYP", "program": "our DFT code", "values": {"volume": 10.65, "a": 9.519, "c": 18.797}, "minus_measured": {"volume": 0.27, "a": 0.092, "c": 0.102}, "volume_above_measured_percent": 2.5, "magnetic_order": "ferromagnetic, undecided", "vCPU_hours": 45, "longest_run": "Our DFT code, B3LYP single point (80 atoms, 9 k-points, spin-polarised): 15 min on 32 vCPUs (Intel Xeon)"}, {"method": "HSE06", "program": "our DFT code", "values": {"volume": 10.39, "a": 9.437, "c": 18.657}, "minus_measured": {"volume": 0.01, "a": 0.01, "c": -0.038}, "volume_above_measured_percent": 0.0, "magnetic_order": "ferromagnetic, undecided", "vCPU_hours": 35, "longest_run": "Our DFT code, HSE06 single point (80 atoms, 9 k-points, spin-polarised): 13 min on 32 vCPUs (Intel Xeon)"}, {"method": "HSE06+D3", "program": "our DFT code", "caution": "Some of these results are doubtful; see the notes after them.", "values": {"volume": 10.22, "a": 9.384, "c": 18.571}, "minus_measured": {"volume": -0.16, "a": -0.043, "c": -0.124}, "volume_above_measured_percent": -1.6, "magnetic_order": "ferromagnetic, undecided", "vCPU_hours": 35, "longest_run": "Our DFT code, HSE06+D3 single point (80 atoms, 9 k-points, spin-polarised): 20 min on 32 vCPUs (Intel Xeon)"}, {"method": "HSEsol", "program": "our DFT code", "values": {"volume": 10.13, "a": 9.356, "c": 18.515}, "minus_measured": {"volume": -0.25, "a": -0.071, "c": -0.18}, "volume_above_measured_percent": -2.5, "magnetic_order": "ferromagnetic, undecided", "vCPU_hours": 107, "longest_run": "Our DFT code, HSEsol relaxation (80 atoms, 9 k-points, spin-polarised, 6 steps): 61 min on 32 vCPUs (Intel Xeon)"}, {"method": "PBE0", "program": "our DFT code", "values": {"volume": 10.38, "a": 9.436, "c": 18.652}, "minus_measured": {"volume": 0.0, "a": 0.009, "c": -0.043}, "volume_above_measured_percent": 0.0, "magnetic_order": "ferromagnetic, undecided", "vCPU_hours": 44, "longest_run": "Our DFT code, PBE0 single point (80 atoms, 9 k-points, spin-polarised): 22 min on 32 vCPUs (Intel Xeon)"}, {"method": "r²SCAN0", "program": "our DFT code", "values": {"volume": 10.24, "a": 9.387, "c": 18.594}, "minus_measured": {"volume": -0.14, "a": -0.04, "c": -0.101}, "volume_above_measured_percent": -1.4, "magnetic_order": "ferromagnetic, undecided", "vCPU_hours": 50, "longest_run": "Our DFT code, r²SCAN0 single point (80 atoms, 9 k-points, spin-polarised): 23 min on 32 vCPUs (Intel Xeon)"}, {"method": "r²SCANh", "program": "our DFT code", "values": {"volume": 10.35, "a": 9.422, "c": 18.643}, "minus_measured": {"volume": -0.03, "a": -0.005, "c": -0.052}, "volume_above_measured_percent": -0.4, "magnetic_order": "ferromagnetic, undecided", "vCPU_hours": 38, "longest_run": "Our DFT code, r²SCANh single point (80 atoms, 9 k-points, spin-polarised): 13 min on 32 vCPUs (Intel Xeon)"}]}, "without_a_value": [{"methods": ["BEEF-vdW in VASP"], "why": "It gave no result. It was stopped before it finished."}, {"methods": ["OFR2 in VASP"], "why": "Our set-up doesn't run it."}, {"methods": ["AFQMC on the volume"], "why": "Our set-up doesn't run it: As it's set up here, AFQMC walks closed shells at one k-point, so it takes only an insulator without moments, and this crystal isn't one."}], "notes_on_the_results": {"notes_on_several_methods": [{"methods": ["PBE+D3", "revPBE+D3", "r²SCAN+D3", "HSE06+D3"], "note": "D3's coefficients change steeply with this crystal's size, which may have given it a false cell, energy, modulus or magnetic order."}]}}